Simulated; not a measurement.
{"formula": "YIr", "space_group": "Pm-3m", "property": "cell", "units": {"volume": "Å³ per atom", "a": "Å"}, "notes": ["The measured volume is a single paper's, mostly at room temperature, and other papers' can differ from it by 1 or 2%.", "A calculated cell leaves out zero-point and thermal expansion, unless its method names them.", "The starting structure is a measured one from the Crystallography Open Database, with 2 atoms in the primitive cell.", "Each ground state has the lowest of a few collinear magnetic orders, which needn't be the real crystal's.", "A method without structure_from relaxed the crystal itself. Its time sums all of its runs on this crystal, with any search of magnetic orders. A method with structure_from starts from that ground state, whose runs its time leaves out, and so does one with relaxed_again_from, which then relaxes the crystal by its own method. Runs on elements and free atoms, which many crystals share, are mostly left out too. Machines differ, so like runs' times can differ severalfold. K-points are counted before symmetry."], "measured": [{"quantity": "volume", "value": 19.65, "conditions": "at an unlisted temperature", "source": "Zeitschrift für Metallkunde 80, 192, 1989; COD 1523282"}, {"quantity": "a", "value": 3.4, "conditions": "at an unlisted temperature", "source": "Zeitschrift für Metallkunde 80, 192, 1989; COD 1523282"}], "calculated": {"learned potentials": [{"method": "MACE-MPA-0 (a learned potential that was trained on PBE), at its own relaxed structure and not DFT's", "program": "UPET 0.3.1; MACE 0.3.16; ASE 3.30", "calculation": "a look by learned potentials", "values": {"volume": 20.34}, "minus_measured": {"volume": 0.69}, "vCPU_hours": 0.33, "longest_run": "The learned potentials MACE-MPA-0, PET-MAD, PET-OMat and PET-OMATPES, relaxation in each (70 atoms): 44 s on 4 vCPUs (AMD EPYC)", "time_is_shared_with": ["PET-OMATPES", "PET-OMat"]}, {"method": "PET-OMat (a learned potential that was trained on PBE), at its own relaxed structure and not DFT's", "program": "UPET 0.3.1; MACE 0.3.16; ASE 3.30", "calculation": "a look by learned potentials", "values": {"volume": 20.17}, "minus_measured": {"volume": 0.52}, "vCPU_hours": 0.33, "longest_run": "The learned potentials MACE-MPA-0, PET-MAD, PET-OMat and PET-OMATPES, relaxation in each (70 atoms): 44 s on 4 vCPUs (AMD EPYC)", "time_is_shared_with": ["PET-OMATPES", "MACE-MPA-0"]}, {"method": "PET-OMATPES (a learned potential that was trained on r²SCAN), at its own relaxed structure and not DFT's", "program": "UPET 0.3.1; MACE 0.3.16; ASE 3.30", "calculation": "a look by learned potentials", "values": {"volume": 19.97}, "minus_measured": {"volume": 0.32}, "vCPU_hours": 0.33, "longest_run": "The learned potentials MACE-MPA-0, PET-MAD, PET-OMat and PET-OMATPES, relaxation in each (70 atoms): 44 s on 4 vCPUs (AMD EPYC)", "time_is_shared_with": ["PET-OMat", "MACE-MPA-0"]}], "the local density approximation": [{"method": "LDA", "program": "our DFT code", "values": {"volume": 18.93, "a": 3.358}, "minus_measured": {"volume": -0.72, "a": -0.042}, "volume_above_measured_percent": -3.7, "magnetic_order": "none", "vCPU_hours": 0.043, "longest_run": "Our DFT code, LDA single point with band energies (2 atoms, 1,372 k-points, bands at 204 k-points): 8 s on 4 vCPUs (Intel Xeon)"}], "GGAs": [{"method": "BLYP", "program": "our DFT code", "values": {"volume": 21.15, "a": 3.484}, "minus_measured": {"volume": 1.5, "a": 0.084}, "volume_above_measured_percent": 7.6, "magnetic_order": "none", "vCPU_hours": 0.1, "longest_run": "Our DFT code, BLYP relaxation (2 atoms, 2,916 k-points, spin-polarised, 5 steps): 14 s on 4 vCPUs (Intel Xeon)"}, {"method": "PBE", "program": "VASP 6.6.1", "values": {"volume": 20.19, "a": 3.431}, "minus_measured": {"volume": 0.54, "a": 0.031}, "volume_above_measured_percent": 2.8, "magnetic_order": "none"}, {"method": "PBE", "program": "our DFT code", "values": {"volume": 20.2, "a": 3.431}, "minus_measured": {"volume": 0.55, "a": 0.031}, "volume_above_measured_percent": 2.8, "magnetic_order": "none", "vCPU_hours": 0.064, "longest_run": "Our DFT code, PBE relaxation (2 atoms, 5,324 k-points, 4 steps): 12 s on 4 vCPUs (Intel Xeon)"}, {"method": "PBEsol", "program": "our DFT code", "values": {"volume": 19.39, "a": 3.385}, "minus_measured": {"volume": -0.26, "a": -0.015}, "volume_above_measured_percent": -1.3, "magnetic_order": "none", "vCPU_hours": 0.063, "longest_run": "Our DFT code, PBEsol relaxation (2 atoms, 2,916 k-points, spin-polarised, 5 steps): 13 s on 4 vCPUs (Intel Xeon)"}, {"method": "PBEsol", "program": "VASP 6.6.1", "values": {"volume": 19.39, "a": 3.385}, "minus_measured": {"volume": -0.26, "a": -0.015}, "volume_above_measured_percent": -1.3, "magnetic_order": "none"}, {"method": "revPBE", "program": "our DFT code", "values": {"volume": 20.52, "a": 3.449}, "minus_measured": {"volume": 0.87, "a": 0.049}, "volume_above_measured_percent": 4.4, "magnetic_order": "none", "vCPU_hours": 0.063, "longest_run": "Our DFT code, revPBE relaxation (2 atoms, 2,916 k-points, spin-polarised, 5 steps): 14 s on 4 vCPUs (Intel Xeon)"}, {"method": "RPBE", "program": "our DFT code", "values": {"volume": 20.65, "a": 3.457}, "minus_measured": {"volume": 1.0, "a": 0.057}, "volume_above_measured_percent": 5.1, "magnetic_order": "none", "vCPU_hours": 0.061, "longest_run": "Our DFT code, RPBE relaxation (2 atoms, 2,916 k-points, spin-polarised, 5 steps): 14 s on 4 vCPUs (Intel Xeon)"}], "GGAs with dispersion forces": [{"method": "BEEF-vdW", "program": "VASP 6.6.1", "values": {"volume": 20.42, "a": 3.443}, "minus_measured": {"volume": 0.77, "a": 0.043}, "volume_above_measured_percent": 3.9, "magnetic_order": "none"}, {"method": "optB86b-vdW", "program": "VASP 6.6.1", "values": {"volume": 19.76, "a": 3.406}, "minus_measured": {"volume": 0.11, "a": 0.006}, "volume_above_measured_percent": 0.6, "magnetic_order": "none"}, {"method": "PBE+D3", "program": "our DFT code", "values": {"volume": 19.53, "a": 3.393}, "minus_measured": {"volume": -0.12, "a": -0.007}, "volume_above_measured_percent": -0.6, "magnetic_order": "none", "vCPU_hours": 0.053, "longest_run": "Our DFT code, PBE+D3 relaxation (2 atoms, 2,916 k-points, spin-polarised, 5 steps): 11 s on 4 vCPUs (Intel Xeon)"}, {"method": "rev-vdW-DF2", "program": "VASP 6.6.1", "values": {"volume": 19.81, "a": 3.409}, "minus_measured": {"volume": 0.16, "a": 0.009}, "volume_above_measured_percent": 0.8, "magnetic_order": "none"}, {"method": "revPBE+D3", "program": "our DFT code", "values": {"volume": 19.27, "a": 3.378}, "minus_measured": {"volume": -0.38, "a": -0.022}, "volume_above_measured_percent": -1.9, "magnetic_order": "none", "vCPU_hours": 0.063, "longest_run": "Our DFT code, revPBE+D3 relaxation (2 atoms, 2,916 k-points, spin-polarised, 5 steps): 11 s on 4 vCPUs (Intel Xeon)"}, {"method": "rVV10", "program": "VASP 6.6.1", "values": {"volume": 20.69, "a": 3.459}, "minus_measured": {"volume": 1.04, "a": 0.059}, "volume_above_measured_percent": 5.3, "magnetic_order": "none"}, {"method": "vdW-DF2", "program": "VASP 6.6.1", "values": {"volume": 21.76, "a": 3.517}, "minus_measured": {"volume": 2.11, "a": 0.117}, "volume_above_measured_percent": 10.7, "magnetic_order": "none"}, {"method": "vdW-DF3-opt2", "program": "VASP 6.6.1", "values": {"volume": 19.74, "a": 3.405}, "minus_measured": {"volume": 0.09, "a": 0.005}, "volume_above_measured_percent": 0.5, "magnetic_order": "none"}], "meta-GGAs": [{"method": "LAK", "program": "VASP 6.6.1", "values": {"volume": 20.97, "a": 3.475}, "minus_measured": {"volume": 1.32, "a": 0.075}, "volume_above_measured_percent": 6.7, "magnetic_order": "antiferromagnetic"}, {"method": "MS2", "program": "VASP 6.6.1", "values": {"volume": 19.67, "a": 3.401}, "minus_measured": {"volume": 0.02, "a": 0.001}, "volume_above_measured_percent": 0.1, "magnetic_order": "none"}, {"method": "revTPSS", "program": "VASP 6.6.1", "values": {"volume": 19.58, "a": 3.396}, "minus_measured": {"volume": -0.07, "a": -0.004}, "volume_above_measured_percent": -0.3, "magnetic_order": "none"}, {"method": "r²SCAN", "program": "our DFT code", "values": {"volume": 19.95, "a": 3.417}, "minus_measured": {"volume": 0.3, "a": 0.017}, "volume_above_measured_percent": 1.5, "magnetic_order": "antiferromagnetic, undecided", "vCPU_hours": 0.53, "longest_run": "Our DFT code, r²SCAN single point with band energies (4 atoms, 2,744 k-points, bands at 64 k-points, spin-polarised): 38 s on 4 vCPUs (Intel Xeon)"}, {"method": "r²SCAN", "program": "VASP 6.6.1", "values": {"volume": 19.96, "a": 3.418}, "minus_measured": {"volume": 0.31, "a": 0.018}, "volume_above_measured_percent": 1.6, "magnetic_order": "antiferromagnetic, undecided"}, {"method": "r²SCAN", "program": "ABINIT 10.8.3", "values": {"volume": 19.94, "a": 3.417}, "minus_measured": {"volume": 0.29, "a": 0.017}, "volume_above_measured_percent": 1.5, "magnetic_order": "antiferromagnetic, undecided"}, {"method": "r²SCAN+D3", "program": "our DFT code", "values": {"volume": 19.66, "a": 3.4}, "minus_measured": {"volume": 0.01, "a": 0.0}, "volume_above_measured_percent": 0.0, "magnetic_order": "antiferromagnetic, undecided", "vCPU_hours": 0.48, "longest_run": "Our DFT code, r²SCAN+D3 single point with band energies (4 atoms, 2,744 k-points, bands at 61 k-points, spin-polarised): 38 s on 4 vCPUs (Intel Xeon)"}, {"method": "r²SCAN+D4", "program": "our DFT code", "values": {"volume": 19.75, "a": 3.406}, "minus_measured": {"volume": 0.1, "a": 0.006}, "volume_above_measured_percent": 0.5, "magnetic_order": "antiferromagnetic, undecided", "vCPU_hours": 0.5, "longest_run": "Our DFT code, r²SCAN+D4 single point (8 atoms, 432 k-points, spin-polarised, light settings): 36 s on 4 vCPUs (Intel Xeon)"}, {"method": "r²SCAN+rVV10", "program": "our DFT code", "values": {"volume": 19.72, "a": 3.404}, "minus_measured": {"volume": 0.07, "a": 0.004}, "volume_above_measured_percent": 0.4, "magnetic_order": "antiferromagnetic, undecided", "vCPU_hours": 0.58, "longest_run": "Our DFT code, r²SCAN+rVV10 single point (8 atoms, 432 k-points, spin-polarised, light settings): 38 s on 4 vCPUs (Intel Xeon)"}, {"method": "SCAN", "program": "VASP 6.6.1", "values": {"volume": 19.6, "a": 3.397}, "minus_measured": {"volume": -0.05, "a": -0.003}, "volume_above_measured_percent": -0.2, "magnetic_order": "ferromagnetic, too faint to trust"}], "hybrid functionals": [{"method": "B3LYP", "program": "our DFT code", "values": {"volume": 20.62, "a": 3.455}, "minus_measured": {"volume": 0.97, "a": 0.055}, "volume_above_measured_percent": 4.9, "magnetic_order": "antiferromagnetic, undecided", "vCPU_hours": 10, "longest_run": "Our DFT code, B3LYP relaxation (4 atoms, 512 k-points, spin-polarised, 5 steps): 18 min on 16 vCPUs (AMD EPYC)"}, {"method": "HSE06", "program": "our DFT code", "values": {"volume": 19.82, "a": 3.409}, "minus_measured": {"volume": 0.17, "a": 0.009}, "volume_above_measured_percent": 0.8, "magnetic_order": "antiferromagnetic, undecided", "vCPU_hours": 4.8, "longest_run": "Our DFT code, HSE06 relaxation (4 atoms, 512 k-points, spin-polarised, 4 steps): 8.1 min on 16 vCPUs (Intel Xeon)"}, {"method": "HSE06", "program": "VASP 6.6.1", "values": {"volume": 20.18}, "minus_measured": {"volume": 0.53}, "volume_above_measured_percent": 2.7, "magnetic_order": "antiferromagnetic, undecided", "notes_on_the_results": {"notes": ["Its relaxed structure has space group P4/mmm."]}}, {"method": "HSE06+D3", "program": "our DFT code", "values": {"volume": 18.89, "a": 3.356}, "minus_measured": {"volume": -0.76, "a": -0.044}, "volume_above_measured_percent": -3.9, "magnetic_order": "antiferromagnetic, undecided", "vCPU_hours": 6.9, "longest_run": "Our DFT code, HSE06+D3 relaxation (4 atoms, 512 k-points, spin-polarised, 6 steps): 11 min on 16 vCPUs (AMD EPYC)"}, {"method": "HSEsol", "program": "our DFT code", "values": {"volume": 19.3, "a": 3.38}, "minus_measured": {"volume": -0.35, "a": -0.02}, "volume_above_measured_percent": -1.8, "magnetic_order": "antiferromagnetic, undecided", "vCPU_hours": 8.1, "longest_run": "Our DFT code, HSEsol relaxation (4 atoms, 512 k-points, spin-polarised, 6 steps): 17 min on 16 vCPUs (AMD EPYC)"}, {"method": "r²SCAN0", "program": "our DFT code", "values": {"volume": 19.81, "a": 3.409}, "minus_measured": {"volume": 0.16, "a": 0.009}, "volume_above_measured_percent": 0.8, "magnetic_order": "antiferromagnetic, undecided", "vCPU_hours": 6.9, "longest_run": "Our DFT code, r²SCAN0 relaxation (4 atoms, 512 k-points, spin-polarised, 5 steps): 16 min on 16 vCPUs (AMD EPYC)"}, {"method": "r²SCANh", "program": "our DFT code", "values": {"volume": 19.89, "a": 3.413}, "minus_measured": {"volume": 0.24, "a": 0.013}, "volume_above_measured_percent": 1.2, "magnetic_order": "antiferromagnetic, undecided", "vCPU_hours": 3.2, "longest_run": "Our DFT code, r²SCANh relaxation (4 atoms, 512 k-points, spin-polarised, 4 steps): 7.2 min on 16 vCPUs (AMD EPYC)"}]}, "without_a_value": [{"methods": ["PBE0 in our DFT code"], "why": "It gave no result. The electrons lost their state as the crystal relaxed in PBE0."}, {"methods": ["AM05 in VASP"], "why": "Our set-up doesn't run it."}, {"methods": ["optB88-vdW in VASP"], "why": "Our set-up doesn't run it."}, {"methods": ["vdW-DF-cx in VASP"], "why": "It gave no result. The electrons did not reach self-consistency."}, {"methods": ["r²SCAN-L in VASP"], "why": "Our set-up doesn't run it."}, {"methods": ["OFR2 in VASP"], "why": "Our set-up doesn't run it."}]}